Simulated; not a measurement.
{"formula": "LaCoGe3", "space_group": "I4mm", "property": "cell", "units": {"volume": "Å³ per atom", "a": "Å", "c": "Å"}, "notes": ["The measured volume is a single paper's, mostly at room temperature, and other papers' can differ from it by 1 or 2%.", "A calculated cell leaves out zero-point and thermal expansion, unless its method names them.", "The starting structure is a measured one from the Crystallography Open Database, with 5 atoms in the primitive cell.", "Each ground state has the lowest of a few collinear magnetic orders, which needn't be the real crystal's.", "A method without structure_from relaxed the crystal itself. Its time sums all of its runs on this crystal, with any search of magnetic orders. A method with structure_from starts from that ground state, whose runs its time leaves out, and so does one with relaxed_again_from, which then relaxes the crystal by its own method. Runs on elements and free atoms, which many crystals share, are mostly left out too. Machines differ, so like runs' times can differ severalfold. K-points are counted before symmetry."], "measured": [{"quantity": "volume", "value": 18.67, "conditions": "at an unlisted temperature", "source": "Pecharsky et al., Physical Review B 47, 11839, 1993; COD 1527923"}, {"quantity": "a", "value": 4.35, "conditions": "at an unlisted temperature", "source": "Pecharsky et al., Physical Review B 47, 11839, 1993; COD 1527923"}, {"quantity": "c", "value": 9.868, "conditions": "at an unlisted temperature", "source": "Pecharsky et al., Physical Review B 47, 11839, 1993; COD 1527923"}], "calculated": {"the local density approximation": [{"method": "LDA", "program": "our DFT code", "values": {"volume": 17.64, "a": 4.268, "c": 9.684}, "minus_measured": {"volume": -1.03, "a": -0.082, "c": -0.184}, "volume_above_measured_percent": -5.5, "magnetic_order": "none", "vCPU_hours": 0.36, "longest_run": "Our DFT code, LDA single point (10 atoms, 256 k-points, spin-polarised, light settings): 73 s on 4 vCPUs (Intel Xeon)"}], "GGAs": [{"method": "AM05", "program": "VASP 6.6.1", "values": {"volume": 18.03, "a": 4.295, "c": 9.775}, "minus_measured": {"volume": -0.64, "a": -0.055, "c": -0.093}, "volume_above_measured_percent": -3.4, "magnetic_order": "none"}, {"method": "BLYP", "program": "our DFT code", "values": {"volume": 20.24, "a": 4.464, "c": 10.155}, "minus_measured": {"volume": 1.57, "a": 0.114, "c": 0.287}, "volume_above_measured_percent": 8.4, "magnetic_order": "none", "vCPU_hours": 0.36, "longest_run": "Our DFT code, BLYP single point (10 atoms, 216 k-points, spin-polarised, light settings): 44 s on 4 vCPUs (Intel Xeon)"}, {"method": "PBE", "program": "our DFT code", "values": {"volume": 18.93, "a": 4.366, "c": 9.934}, "minus_measured": {"volume": 0.26, "a": 0.016, "c": 0.066}, "volume_above_measured_percent": 1.4, "magnetic_order": "none", "vCPU_hours": 0.33, "longest_run": "Our DFT code, PBE single point (10 atoms, 256 k-points, spin-polarised, light settings): 56 s on 4 vCPUs (AMD EPYC)"}, {"method": "PBEsol", "program": "our DFT code", "values": {"volume": 18.11, "a": 4.302, "c": 9.786}, "minus_measured": {"volume": -0.56, "a": -0.048, "c": -0.082}, "volume_above_measured_percent": -3.0, "magnetic_order": "none", "vCPU_hours": 0.33, "longest_run": "Our DFT code, PBEsol single point (10 atoms, 256 k-points, spin-polarised, light settings): 55 s on 4 vCPUs (AMD EPYC)"}, {"method": "revPBE", "program": "our DFT code", "values": {"volume": 19.26, "a": 4.39, "c": 9.996}, "minus_measured": {"volume": 0.59, "a": 0.04, "c": 0.128}, "volume_above_measured_percent": 3.2, "magnetic_order": "none", "vCPU_hours": 0.39, "longest_run": "Our DFT code, revPBE single point (10 atoms, 256 k-points, spin-polarised, light settings): 68 s on 4 vCPUs (Intel Xeon)"}, {"method": "RPBE", "program": "our DFT code", "values": {"volume": 19.4, "a": 4.4, "c": 10.02}, "minus_measured": {"volume": 0.73, "a": 0.05, "c": 0.152}, "volume_above_measured_percent": 3.9, "magnetic_order": "none", "vCPU_hours": 0.39, "longest_run": "Our DFT code, RPBE single point (10 atoms, 256 k-points, spin-polarised, light settings): 84 s on 4 vCPUs (Intel Xeon)"}], "GGAs with dispersion forces": [{"method": "BEEF-vdW", "program": "VASP 6.6.1", "values": {"volume": 19.16, "a": 4.386, "c": 9.958}, "minus_measured": {"volume": 0.49, "a": 0.036, "c": 0.09}, "volume_above_measured_percent": 2.6, "magnetic_order": "none"}, {"method": "optB86b-vdW", "program": "VASP 6.6.1", "values": {"volume": 18.54, "a": 4.339, "c": 9.844}, "minus_measured": {"volume": -0.13, "a": -0.011, "c": -0.024}, "volume_above_measured_percent": -0.7, "magnetic_order": "none"}, {"method": "optB88-vdW", "program": "VASP 6.6.1", "values": {"volume": 18.96, "a": 4.374, "c": 9.91}, "minus_measured": {"volume": 0.29, "a": 0.024, "c": 0.042}, "volume_above_measured_percent": 1.5, "magnetic_order": "none"}, {"method": "PBE+D3", "program": "our DFT code", "values": {"volume": 18.25, "a": 4.313, "c": 9.813}, "minus_measured": {"volume": -0.42, "a": -0.037, "c": -0.055}, "volume_above_measured_percent": -2.2, "magnetic_order": "none", "vCPU_hours": 0.34, "longest_run": "Our DFT code, PBE+D3 single point (10 atoms, 216 k-points, spin-polarised, light settings): 48 s on 4 vCPUs (Intel Xeon)"}, {"method": "rev-vdW-DF2", "program": "VASP 6.6.1", "values": {"volume": 18.62, "a": 4.346, "c": 9.856}, "minus_measured": {"volume": -0.05, "a": -0.004, "c": -0.012}, "volume_above_measured_percent": -0.3, "magnetic_order": "none"}, {"method": "revPBE+D3", "program": "our DFT code", "values": {"volume": 18.0, "a": 4.29, "c": 9.778}, "minus_measured": {"volume": -0.67, "a": -0.06, "c": -0.09}, "volume_above_measured_percent": -3.6, "magnetic_order": "none", "vCPU_hours": 0.31, "longest_run": "Our DFT code, revPBE+D3 single point (10 atoms, 256 k-points, spin-polarised, light settings): 64 s on 4 vCPUs (Intel Xeon)"}, {"method": "rVV10", "program": "VASP 6.6.1", "values": {"volume": 19.54, "a": 4.417, "c": 10.019}, "minus_measured": {"volume": 0.87, "a": 0.067, "c": 0.151}, "volume_above_measured_percent": 4.7, "magnetic_order": "none"}, {"method": "vdW-DF-cx", "program": "VASP 6.6.1", "values": {"volume": 18.2, "a": 4.313, "c": 9.785}, "minus_measured": {"volume": -0.47, "a": -0.037, "c": -0.083}, "volume_above_measured_percent": -2.5, "magnetic_order": "none"}, {"method": "vdW-DF2", "program": "VASP 6.6.1", "values": {"volume": 21.07, "a": 4.531, "c": 10.263}, "minus_measured": {"volume": 2.4, "a": 0.181, "c": 0.395}, "volume_above_measured_percent": 12.8, "magnetic_order": "none"}, {"method": "vdW-DF3-opt2", "program": "VASP 6.6.1", "values": {"volume": 18.54, "a": 4.341, "c": 9.842}, "minus_measured": {"volume": -0.13, "a": -0.009, "c": -0.026}, "volume_above_measured_percent": -0.7, "magnetic_order": "none"}], "meta-GGAs": [{"method": "LAK", "program": "VASP 6.6.1", "values": {"volume": 19.31, "a": 4.397, "c": 9.99}, "minus_measured": {"volume": 0.64, "a": 0.047, "c": 0.122}, "volume_above_measured_percent": 3.4, "magnetic_order": "none"}, {"method": "MS2", "program": "VASP 6.6.1", "values": {"volume": 18.06, "a": 4.306, "c": 9.74}, "minus_measured": {"volume": -0.61, "a": -0.044, "c": -0.128}, "volume_above_measured_percent": -3.3, "magnetic_order": "none"}, {"method": "revTPSS", "program": "VASP 6.6.1", "values": {"volume": 18.12, "a": 4.31, "c": 9.756}, "minus_measured": {"volume": -0.55, "a": -0.04, "c": -0.112}, "volume_above_measured_percent": -3.0, "magnetic_order": "none"}, {"method": "r²SCAN", "program": "our DFT code", "values": {"volume": 18.58, "a": 4.342, "c": 9.855}, "minus_measured": {"volume": -0.09, "a": -0.008, "c": -0.013}, "volume_above_measured_percent": -0.5, "magnetic_order": "none", "vCPU_hours": 0.29, "longest_run": "Our DFT code, r²SCAN single point (10 atoms, 216 k-points, spin-polarised, light settings): 30 s on 4 vCPUs (AMD EPYC)"}, {"method": "r²SCAN", "program": "VASP 6.6.1", "values": {"volume": 18.57, "a": 4.342, "c": 9.85}, "minus_measured": {"volume": -0.1, "a": -0.008, "c": -0.018}, "volume_above_measured_percent": -0.5, "magnetic_order": "none"}, {"method": "r²SCAN+D3", "program": "our DFT code", "values": {"volume": 18.27, "a": 4.319, "c": 9.796}, "minus_measured": {"volume": -0.4, "a": -0.031, "c": -0.072}, "volume_above_measured_percent": -2.2, "magnetic_order": "none", "vCPU_hours": 0.38, "longest_run": "Our DFT code, r²SCAN+D3 single point (10 atoms, 216 k-points, spin-polarised, light settings): 47 s on 4 vCPUs (AMD EPYC)"}, {"method": "r²SCAN+D4", "program": "our DFT code", "values": {"volume": 18.39, "a": 4.328, "c": 9.819}, "minus_measured": {"volume": -0.28, "a": -0.022, "c": -0.049}, "volume_above_measured_percent": -1.5, "magnetic_order": "none", "vCPU_hours": 0.44, "longest_run": "Our DFT code, r²SCAN+D4 single point (10 atoms, 216 k-points, spin-polarised, light settings): 59 s on 4 vCPUs (Intel Xeon)"}, {"method": "r²SCAN+rVV10", "program": "our DFT code", "values": {"volume": 18.37, "a": 4.326, "c": 9.813}, "minus_measured": {"volume": -0.3, "a": -0.024, "c": -0.055}, "volume_above_measured_percent": -1.6, "magnetic_order": "none", "vCPU_hours": 0.24, "longest_run": "Our DFT code, r²SCAN+rVV10 single point (10 atoms, 256 k-points, spin-polarised, light settings): 43 s on 4 vCPUs (Intel Xeon Platinum 8488C)"}], "hybrid functionals": [{"method": "B3LYP", "program": "our DFT code", "values": {"volume": 19.35, "a": 4.402, "c": 9.987}, "minus_measured": {"volume": 0.68, "a": 0.052, "c": 0.119}, "volume_above_measured_percent": 3.6, "magnetic_order": "none", "vCPU_hours": 2.5, "longest_run": "Our DFT code, B3LYP single point (5 atoms, 147 k-points, spin-polarised): 2.6 min on 16 vCPUs (Intel Xeon)"}, {"method": "HSE06", "program": "our DFT code", "values": {"volume": 18.31, "a": 4.325, "c": 9.788}, "minus_measured": {"volume": -0.36, "a": -0.025, "c": -0.08}, "volume_above_measured_percent": -1.9, "magnetic_order": "none", "vCPU_hours": 2.2, "longest_run": "Our DFT code, HSE06 relaxation (5 atoms, 147 k-points, 5 steps): 2.8 min on 16 vCPUs (Intel Xeon)"}, {"method": "HSE06+D3", "program": "our DFT code", "values": {"volume": 17.45, "a": 4.254, "c": 9.641}, "minus_measured": {"volume": -1.22, "a": -0.096, "c": -0.227}, "volume_above_measured_percent": -6.5, "magnetic_order": "none", "vCPU_hours": 12, "longest_run": "Our DFT code, HSE06+D3 relaxation (5 atoms, 147 k-points, 6 steps): 40 min on 16 vCPUs (AMD EPYC)"}, {"method": "HSEsol", "program": "our DFT code", "values": {"volume": 17.81, "a": 4.284, "c": 9.704}, "minus_measured": {"volume": -0.86, "a": -0.066, "c": -0.164}, "volume_above_measured_percent": -4.6, "magnetic_order": "none", "vCPU_hours": 4.9, "longest_run": "Our DFT code, HSEsol relaxation (5 atoms, 147 k-points, 6 steps): 13 min on 16 vCPUs (AMD EPYC)"}, {"method": "PBE0", "program": "our DFT code", "values": {"volume": 18.28, "a": 4.317, "c": 9.808}, "minus_measured": {"volume": -0.39, "a": -0.033, "c": -0.06}, "volume_above_measured_percent": -2.1, "magnetic_order": "none", "vCPU_hours": 4.9, "longest_run": "Our DFT code, PBE0 relaxation (5 atoms, 147 k-points, 5 steps): 12 min on 16 vCPUs (AMD EPYC)"}, {"method": "r²SCAN0", "program": "our DFT code", "values": {"volume": 18.4, "a": 4.343, "c": 9.758}, "minus_measured": {"volume": -0.27, "a": -0.007, "c": -0.11}, "volume_above_measured_percent": -1.4, "magnetic_order": "ferromagnetic", "vCPU_hours": 18, "longest_run": "Our DFT code, r²SCAN0 relaxation (5 atoms, 147 k-points, spin-polarised, 6 steps): 52 min on 16 vCPUs (AMD EPYC)"}, {"method": "r²SCANh", "program": "our DFT code", "values": {"volume": 18.36, "a": 4.33, "c": 9.795}, "minus_measured": {"volume": -0.31, "a": -0.02, "c": -0.073}, "volume_above_measured_percent": -1.7, "magnetic_order": "none", "vCPU_hours": 7.2, "longest_run": "Our DFT code, r²SCANh relaxation (5 atoms, 147 k-points, 5 steps): 21 min on 16 vCPUs (Intel Xeon)"}]}, "without_a_value": [{"methods": ["SCAN in VASP"], "why": "Our set-up doesn't run it."}, {"methods": ["PBE+U in our DFT code"], "why": "Our set-up doesn't run it: PBE+U's Hubbard U and elements' energies were fitted to oxides, and don't hold in an alloy."}, {"methods": ["OFR2 in VASP"], "why": "Our set-up doesn't run it."}]}